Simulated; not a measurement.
{"formula": "RhGa", "space_group": "Pm-3m", "property": "cell", "units": {"volume": "Å³ per atom", "a": "Å"}, "notes": ["The measured volume is a single paper's, mostly at room temperature, and other papers' can differ from it by 1 or 2%.", "A calculated cell leaves out zero-point and thermal expansion, unless its method names them.", "The starting structure is a measured one from the Crystallography Open Database, with 2 atoms in the primitive cell.", "A method without structure_from relaxed the crystal itself. Its time sums all of its runs on this crystal, with any search of magnetic orders. A method with structure_from starts from that ground state, whose runs its time leaves out, and so does one with relaxed_again_from, which then relaxes the crystal by its own method. Runs on elements and free atoms, which many crystals share, are mostly left out too. Machines differ, so like runs' times can differ severalfold. K-points are counted before symmetry."], "measured": [{"quantity": "volume", "value": 13.54, "conditions": "at an unlisted temperature", "source": "Schulz et al., Journal of Phase Equilibria, 1991; COD 1540930"}, {"quantity": "a", "value": 3.003, "conditions": "at an unlisted temperature", "source": "Schulz et al., Journal of Phase Equilibria, 1991; COD 1540930"}], "calculated": {"learned potentials": [{"method": "MACE-MPA-0 (a learned potential that was trained on PBE), at its own relaxed structure and not DFT's", "program": "UPET 0.3.1; MACE 0.3.16; ASE 3.30", "calculation": "a look by learned potentials", "values": {"volume": 13.97}, "minus_measured": {"volume": 0.43}, "vCPU_hours": 0.2, "longest_run": "The learned potentials MACE-MPA-0, PET-MAD, PET-OMat and PET-OMATPES, relaxation in each (11 atoms): 27 s on 4 vCPUs (Intel Xeon)", "time_is_shared_with": ["PET-MAD", "PET-OMATPES", "PET-OMat"]}, {"method": "PET-MAD (a learned potential that was trained on r²SCAN), at its own relaxed structure and not DFT's", "program": "UPET 0.3.1; MACE 0.3.16; ASE 3.30", "calculation": "a look by learned potentials", "values": {"volume": 13.46}, "minus_measured": {"volume": -0.08}, "vCPU_hours": 0.2, "longest_run": "The learned potentials MACE-MPA-0, PET-MAD, PET-OMat and PET-OMATPES, relaxation in each (11 atoms): 27 s on 4 vCPUs (Intel Xeon)", "time_is_shared_with": ["PET-OMATPES", "PET-OMat", "MACE-MPA-0"]}, {"method": "PET-OMat (a learned potential that was trained on PBE), at its own relaxed structure and not DFT's", "program": "UPET 0.3.1; MACE 0.3.16; ASE 3.30", "calculation": "a look by learned potentials", "values": {"volume": 14.03}, "minus_measured": {"volume": 0.49}, "vCPU_hours": 0.2, "longest_run": "The learned potentials MACE-MPA-0, PET-MAD, PET-OMat and PET-OMATPES, relaxation in each (11 atoms): 27 s on 4 vCPUs (Intel Xeon)", "time_is_shared_with": ["PET-MAD", "PET-OMATPES", "MACE-MPA-0"]}, {"method": "PET-OMATPES (a learned potential that was trained on r²SCAN), at its own relaxed structure and not DFT's", "program": "UPET 0.3.1; MACE 0.3.16; ASE 3.30", "calculation": "a look by learned potentials", "values": {"volume": 13.58}, "minus_measured": {"volume": 0.04}, "vCPU_hours": 0.2, "longest_run": "The learned potentials MACE-MPA-0, PET-MAD, PET-OMat and PET-OMATPES, relaxation in each (11 atoms): 27 s on 4 vCPUs (Intel Xeon)", "time_is_shared_with": ["PET-MAD", "PET-OMat", "MACE-MPA-0"]}], "the local density approximation": [{"method": "LDA", "program": "our DFT code", "values": {"volume": 13.09, "a": 2.97}, "minus_measured": {"volume": -0.45, "a": -0.033}, "volume_above_measured_percent": -3.3, "vCPU_hours": 0.033, "longest_run": "Our DFT code, LDA relaxation (2 atoms, 3,456 k-points, 5 steps): 7 s on 4 vCPUs (Intel Xeon)"}], "GGAs": [{"method": "AM05", "program": "VASP 6.6.1", "values": {"volume": 13.38, "a": 2.991}, "minus_measured": {"volume": -0.16, "a": -0.012}, "volume_above_measured_percent": -1.2}, {"method": "BLYP", "program": "our DFT code", "values": {"volume": 14.83, "a": 3.095}, "minus_measured": {"volume": 1.29, "a": 0.092}, "volume_above_measured_percent": 9.5, "vCPU_hours": 0.037, "longest_run": "Our DFT code, BLYP relaxation (2 atoms, 6,750 k-points, 4 steps): 8 s on 4 vCPUs (Intel Xeon)"}, {"method": "PBE", "program": "VASP 6.6.1", "values": {"volume": 14.01, "a": 3.038}, "minus_measured": {"volume": 0.47, "a": 0.035}, "volume_above_measured_percent": 3.5}, {"method": "PBE", "program": "our DFT code", "values": {"volume": 13.99, "a": 3.036}, "minus_measured": {"volume": 0.45, "a": 0.033}, "volume_above_measured_percent": 3.3, "vCPU_hours": 0.043, "longest_run": "Our DFT code, PBE relaxation (2 atoms, 8,788 k-points, 4 steps): 9 s on 4 vCPUs (Intel Xeon)"}, {"method": "PBEsol", "program": "our DFT code", "values": {"volume": 13.43, "a": 2.994}, "minus_measured": {"volume": -0.11, "a": -0.009}, "volume_above_measured_percent": -0.9, "vCPU_hours": 0.032, "longest_run": "Our DFT code, PBEsol relaxation (2 atoms, 3,456 k-points, 5 steps): 5 s on 4 vCPUs (AMD EPYC)"}, {"method": "PBEsol", "program": "VASP 6.6.1", "values": {"volume": 13.45, "a": 2.996}, "minus_measured": {"volume": -0.09, "a": -0.007}, "volume_above_measured_percent": -0.7}, {"method": "revPBE", "program": "our DFT code", "values": {"volume": 14.21, "a": 3.052}, "minus_measured": {"volume": 0.67, "a": 0.049}, "volume_above_measured_percent": 4.9, "vCPU_hours": 0.041, "longest_run": "Our DFT code, revPBE relaxation (2 atoms, 8,788 k-points, 4 steps): 9 s on 4 vCPUs (Intel Xeon)"}, {"method": "RPBE", "program": "our DFT code", "values": {"volume": 14.3, "a": 3.058}, "minus_measured": {"volume": 0.76, "a": 0.055}, "volume_above_measured_percent": 5.6, "vCPU_hours": 0.04, "longest_run": "Our DFT code, RPBE relaxation (2 atoms, 6,750 k-points, 5 steps): 8 s on 4 vCPUs (AMD EPYC)"}], "GGAs with dispersion forces": [{"method": "BEEF-vdW", "program": "VASP 6.6.1", "values": {"volume": 14.23, "a": 3.053}, "minus_measured": {"volume": 0.69, "a": 0.05}, "volume_above_measured_percent": 5.1}, {"method": "optB86b-vdW", "program": "VASP 6.6.1", "values": {"volume": 13.74, "a": 3.018}, "minus_measured": {"volume": 0.2, "a": 0.015}, "volume_above_measured_percent": 1.5}, {"method": "optB88-vdW", "program": "VASP 6.6.1", "values": {"volume": 14.03, "a": 3.039}, "minus_measured": {"volume": 0.49, "a": 0.036}, "volume_above_measured_percent": 3.6}, {"method": "PBE+D3", "program": "our DFT code", "values": {"volume": 13.53, "a": 3.002}, "minus_measured": {"volume": -0.01, "a": -0.001}, "volume_above_measured_percent": -0.1, "vCPU_hours": 0.037, "longest_run": "Our DFT code, PBE+D3 relaxation (2 atoms, 8,788 k-points, 4 steps): 7 s on 4 vCPUs (AMD EPYC)"}, {"method": "rev-vdW-DF2", "program": "VASP 6.6.1", "values": {"volume": 13.79, "a": 3.021}, "minus_measured": {"volume": 0.25, "a": 0.018}, "volume_above_measured_percent": 1.9}, {"method": "revPBE+D3", "program": "our DFT code", "values": {"volume": 13.33, "a": 2.987}, "minus_measured": {"volume": -0.21, "a": -0.016}, "volume_above_measured_percent": -1.6, "vCPU_hours": 0.041, "longest_run": "Our DFT code, revPBE+D3 relaxation (2 atoms, 8,788 k-points, 4 steps): 9 s on 4 vCPUs (Intel Xeon)"}, {"method": "rVV10", "program": "VASP 6.6.1", "values": {"volume": 14.35, "a": 3.062}, "minus_measured": {"volume": 0.81, "a": 0.059}, "volume_above_measured_percent": 6.0}, {"method": "vdW-DF-cx", "program": "VASP 6.6.1", "values": {"volume": 13.55, "a": 3.003}, "minus_measured": {"volume": 0.01, "a": 0.0}, "volume_above_measured_percent": 0.0}, {"method": "vdW-DF2", "program": "VASP 6.6.1", "values": {"volume": 15.41, "a": 3.136}, "minus_measured": {"volume": 1.87, "a": 0.133}, "volume_above_measured_percent": 13.8}, {"method": "vdW-DF3-opt2", "program": "VASP 6.6.1", "values": {"volume": 13.75, "a": 3.018}, "minus_measured": {"volume": 0.21, "a": 0.015}, "volume_above_measured_percent": 1.5}], "meta-GGAs": [{"method": "LAK", "program": "VASP 6.6.1", "values": {"volume": 14.12, "a": 3.045}, "minus_measured": {"volume": 0.58, "a": 0.042}, "volume_above_measured_percent": 4.3}, {"method": "MS2", "program": "VASP 6.6.1", "values": {"volume": 13.44, "a": 2.995}, "minus_measured": {"volume": -0.1, "a": -0.008}, "volume_above_measured_percent": -0.8}, {"method": "OFR2", "program": "VASP 6.6.1", "values": {"volume": 13.45, "a": 2.996}, "minus_measured": {"volume": -0.09, "a": -0.007}, "volume_above_measured_percent": -0.7}, {"method": "revTPSS", "program": "VASP 6.6.1", "values": {"volume": 13.42, "a": 2.994}, "minus_measured": {"volume": -0.12, "a": -0.009}, "volume_above_measured_percent": -0.9}, {"method": "r²SCAN", "program": "our DFT code", "values": {"volume": 13.54, "a": 3.003}, "minus_measured": {"volume": 0.0, "a": 0.0}, "volume_above_measured_percent": 0.0, "vCPU_hours": 0.041, "longest_run": "Our DFT code, r²SCAN relaxation (2 atoms, 8,788 k-points, 4 steps): 8 s on 4 vCPUs (AMD EPYC 9R45)"}, {"method": "r²SCAN", "program": "VASP 6.6.1", "values": {"volume": 13.56, "a": 3.004}, "minus_measured": {"volume": 0.02, "a": 0.001}, "volume_above_measured_percent": 0.1}, {"method": "r²SCAN", "program": "ABINIT 10.8.3", "values": {"volume": 13.59, "a": 3.006}, "minus_measured": {"volume": 0.05, "a": 0.003}, "volume_above_measured_percent": 0.3}, {"method": "r²SCAN+D3", "program": "our DFT code", "values": {"volume": 13.35, "a": 2.989}, "minus_measured": {"volume": -0.19, "a": -0.014}, "volume_above_measured_percent": -1.4, "vCPU_hours": 0.042, "longest_run": "Our DFT code, r²SCAN+D3 relaxation (2 atoms, 3,456 k-points, 5 steps): 7 s on 4 vCPUs (Intel Xeon)"}, {"method": "r²SCAN+D4", "program": "our DFT code", "values": {"volume": 13.39, "a": 2.992}, "minus_measured": {"volume": -0.15, "a": -0.011}, "volume_above_measured_percent": -1.1, "vCPU_hours": 0.037, "longest_run": "Our DFT code, r²SCAN+D4 single point with band energies (2 atoms, 1,458 k-points, bands at 288 k-points): 6 s on 4 vCPUs (Intel Xeon)"}, {"method": "r²SCAN+rVV10", "program": "our DFT code", "values": {"volume": 13.41, "a": 2.993}, "minus_measured": {"volume": -0.13, "a": -0.01}, "volume_above_measured_percent": -1.0, "vCPU_hours": 0.043, "longest_run": "Our DFT code, r²SCAN+rVV10 relaxation (2 atoms, 8,788 k-points, 4 steps): 9 s on 4 vCPUs (AMD EPYC)"}, {"method": "r²SCAN-L", "program": "VASP 6.6.1", "values": {"volume": 13.84, "a": 3.025}, "minus_measured": {"volume": 0.3, "a": 0.022}, "volume_above_measured_percent": 2.2}, {"method": "SCAN", "program": "VASP 6.6.1", "values": {"volume": 13.36, "a": 2.989}, "minus_measured": {"volume": -0.18, "a": -0.014}, "volume_above_measured_percent": -1.4}], "hybrid functionals": [{"method": "B3LYP", "program": "our DFT code", "values": {"volume": 14.16, "a": 3.048}, "minus_measured": {"volume": 0.62, "a": 0.045}, "volume_above_measured_percent": 4.6, "vCPU_hours": 1.2, "longest_run": "Our DFT code, B3LYP relaxation (2 atoms, 1,458 k-points, 5 steps): 1.7 min on 16 vCPUs (AMD EPYC)"}, {"method": "HSE06", "program": "our DFT code", "values": {"volume": 13.49, "a": 2.999}, "minus_measured": {"volume": -0.05, "a": -0.004}, "volume_above_measured_percent": -0.4, "vCPU_hours": 1.2, "longest_run": "Our DFT code, HSE06 relaxation (2 atoms, 1,458 k-points, 4 steps): 97 s on 16 vCPUs (AMD EPYC)"}, {"method": "HSE06", "program": "VASP 6.6.1", "values": {"volume": 13.48, "a": 2.999}, "minus_measured": {"volume": -0.06, "a": -0.004}, "volume_above_measured_percent": -0.4}, {"method": "HSE06+D3", "program": "our DFT code", "values": {"volume": 12.96, "a": 2.959}, "minus_measured": {"volume": -0.58, "a": -0.044}, "volume_above_measured_percent": -4.3, "vCPU_hours": 0.76, "longest_run": "Our DFT code, HSE06+D3 relaxation (2 atoms, 1,458 k-points, 5 steps): 65 s on 16 vCPUs (AMD EPYC)"}, {"method": "HSEsol", "program": "our DFT code", "values": {"volume": 13.15, "a": 2.974}, "minus_measured": {"volume": -0.39, "a": -0.029}, "volume_above_measured_percent": -2.9, "vCPU_hours": 0.95, "longest_run": "Our DFT code, HSEsol relaxation (2 atoms, 1,458 k-points, 5 steps): 1.8 min on 16 vCPUs (AMD EPYC)"}, {"method": "PBE0", "program": "our DFT code", "values": {"volume": 13.49, "a": 2.999}, "minus_measured": {"volume": -0.05, "a": -0.004}, "volume_above_measured_percent": -0.4, "vCPU_hours": 1.6, "longest_run": "Our DFT code, PBE0 single point (2 atoms, 1,458 k-points, spin-polarised): 2.0 min on 16 vCPUs (Intel Xeon)"}, {"method": "r²SCAN0", "program": "our DFT code", "values": {"volume": 13.21, "a": 2.979}, "minus_measured": {"volume": -0.33, "a": -0.024}, "volume_above_measured_percent": -2.4, "vCPU_hours": 1.3, "longest_run": "Our DFT code, r²SCAN0 relaxation (2 atoms, 1,458 k-points, 5 steps): 2.4 min on 16 vCPUs (AMD EPYC)"}, {"method": "r²SCANh", "program": "our DFT code", "values": {"volume": 13.41, "a": 2.993}, "minus_measured": {"volume": -0.13, "a": -0.01}, "volume_above_measured_percent": -1.0, "vCPU_hours": 0.82, "longest_run": "Our DFT code, r²SCANh relaxation (2 atoms, 1,458 k-points, 4 steps): 72 s on 16 vCPUs (AMD EPYC)"}]}}